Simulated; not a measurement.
{"formula": "Li2CdGeS4", "space_group": "Pmn2_1", "property": "cell", "units": {"volume": "Å³ per atom", "a": "Å", "b": "Å", "c": "Å"}, "notes": ["The measured volume is a single paper's, mostly at room temperature, and other papers' can differ from it by 1 or 2%.", "A calculated cell leaves out zero-point and thermal expansion, unless its method names them.", "The starting structure is a measured one from the Crystallography Open Database, with 16 atoms in the primitive cell.", "A method without structure_from relaxed the crystal itself. Its time sums all of its runs on this crystal, with any search of magnetic orders. A method with structure_from starts from that ground state, whose runs its time leaves out, and so does one with relaxed_again_from, which then relaxes the crystal by its own method. Runs on elements and free atoms, which many crystals share, are mostly left out too. Machines differ, so like runs' times can differ severalfold. K-points are counted before symmetry."], "measured": [{"quantity": "volume", "value": 21.1, "conditions": "at an unlisted temperature", "source": "Lekse et al., Inorganic Chemistry, 2009; COD 4302973"}, {"quantity": "a", "value": 7.737, "conditions": "at an unlisted temperature", "source": "Lekse et al., Inorganic Chemistry, 2009; COD 4302973"}, {"quantity": "b", "value": 6.85, "conditions": "at an unlisted temperature", "source": "Lekse et al., Inorganic Chemistry, 2009; COD 4302973"}, {"quantity": "c", "value": 6.369, "conditions": "at an unlisted temperature", "source": "Lekse et al., Inorganic Chemistry, 2009; COD 4302973"}], "calculated": {"the local density approximation": [{"method": "LDA", "program": "our DFT code", "values": {"volume": 20.04, "a": 7.625, "b": 6.697, "c": 6.281}, "minus_measured": {"volume": -1.06, "a": -0.112, "b": -0.153, "c": -0.088}, "volume_above_measured_percent": -5.0, "vCPU_hours": 0.16, "longest_run": "Our DFT code, LDA single point with band energies (16 atoms, 36 k-points, bands at 55 k-points): 34 s on 4 vCPUs (Intel Xeon)"}], "GGAs": [{"method": "AM05", "program": "VASP 6.6.1", "values": {"volume": 21.29, "a": 7.739, "b": 6.88, "c": 6.398}, "minus_measured": {"volume": 0.19, "a": 0.002, "b": 0.03, "c": 0.029}, "volume_above_measured_percent": 0.9}, {"method": "BLYP", "program": "our DFT code", "values": {"volume": 22.89, "a": 7.98, "b": 6.994, "c": 6.563}, "minus_measured": {"volume": 1.79, "a": 0.243, "b": 0.144, "c": 0.194}, "volume_above_measured_percent": 8.5, "vCPU_hours": 0.17, "longest_run": "Our DFT code, BLYP single point (16 atoms, 120 k-points): 39 s on 4 vCPUs (Intel Xeon)"}, {"method": "PBE", "program": "VASP 6.6.1", "values": {"volume": 21.86, "a": 7.839, "b": 6.909, "c": 6.459}, "minus_measured": {"volume": 0.76, "a": 0.102, "b": 0.059, "c": 0.09}, "volume_above_measured_percent": 3.6}, {"method": "PBE", "program": "our DFT code", "values": {"volume": 21.83, "a": 7.838, "b": 6.904, "c": 6.456}, "minus_measured": {"volume": 0.73, "a": 0.101, "b": 0.054, "c": 0.087}, "volume_above_measured_percent": 3.5, "vCPU_hours": 0.18, "longest_run": "Our DFT code, PBE single point (16 atoms, 120 k-points): 39 s on 4 vCPUs (Intel Xeon)"}, {"method": "PBEsol", "program": "our DFT code", "values": {"volume": 20.91, "a": 7.71, "b": 6.821, "c": 6.362}, "minus_measured": {"volume": -0.19, "a": -0.027, "b": -0.029, "c": -0.007}, "volume_above_measured_percent": -0.9, "vCPU_hours": 0.15, "longest_run": "Our DFT code, PBEsol single point (16 atoms, 36 k-points, spin-polarised): 33 s on 4 vCPUs (Intel Xeon)"}, {"method": "PBEsol", "program": "VASP 6.6.1", "values": {"volume": 20.91, "a": 7.712, "b": 6.816, "c": 6.364}, "minus_measured": {"volume": -0.19, "a": -0.025, "b": -0.034, "c": -0.005}, "volume_above_measured_percent": -0.9}, {"method": "revPBE", "program": "our DFT code", "values": {"volume": 22.65, "a": 7.916, "b": 7.01, "c": 6.529}, "minus_measured": {"volume": 1.55, "a": 0.179, "b": 0.16, "c": 0.16}, "volume_above_measured_percent": 7.3, "vCPU_hours": 0.2, "longest_run": "Our DFT code, revPBE relaxation (16 atoms, 36 k-points, 6 steps): 38 s on 4 vCPUs (Intel Xeon)"}, {"method": "RPBE", "program": "our DFT code", "values": {"volume": 22.84, "a": 7.943, "b": 7.026, "c": 6.548}, "minus_measured": {"volume": 1.74, "a": 0.206, "b": 0.176, "c": 0.179}, "volume_above_measured_percent": 8.3, "vCPU_hours": 0.19, "longest_run": "Our DFT code, RPBE relaxation (16 atoms, 36 k-points, 6 steps): 38 s on 4 vCPUs (Intel Xeon)"}], "GGAs with dispersion forces": [{"method": "BEEF-vdW", "program": "VASP 6.6.1", "values": {"volume": 21.95, "a": 7.876, "b": 6.887, "c": 6.474}, "minus_measured": {"volume": 0.85, "a": 0.139, "b": 0.037, "c": 0.105}, "volume_above_measured_percent": 4.0}, {"method": "optB86b-vdW", "program": "VASP 6.6.1", "values": {"volume": 21.21, "a": 7.771, "b": 6.821, "c": 6.402}, "minus_measured": {"volume": 0.11, "a": 0.034, "b": -0.029, "c": 0.033}, "volume_above_measured_percent": 0.5}, {"method": "optB88-vdW", "program": "VASP 6.6.1", "values": {"volume": 21.41, "a": 7.812, "b": 6.825, "c": 6.425}, "minus_measured": {"volume": 0.31, "a": 0.075, "b": -0.025, "c": 0.056}, "volume_above_measured_percent": 1.5}, {"method": "PBE+D3", "program": "our DFT code", "values": {"volume": 20.68, "a": 7.736, "b": 6.734, "c": 6.351}, "minus_measured": {"volume": -0.42, "a": -0.001, "b": -0.116, "c": -0.018}, "volume_above_measured_percent": -2.0, "vCPU_hours": 0.15, "longest_run": "Our DFT code, PBE+D3 single point (16 atoms, 120 k-points): 38 s on 4 vCPUs (Intel Xeon)"}, {"method": "rev-vdW-DF2", "program": "VASP 6.6.1", "values": {"volume": 21.26, "a": 7.781, "b": 6.823, "c": 6.409}, "minus_measured": {"volume": 0.16, "a": 0.044, "b": -0.027, "c": 0.04}, "volume_above_measured_percent": 0.8}, {"method": "revPBE+D3", "program": "our DFT code", "values": {"volume": 20.26, "a": 7.706, "b": 6.658, "c": 6.317}, "minus_measured": {"volume": -0.84, "a": -0.031, "b": -0.192, "c": -0.052}, "volume_above_measured_percent": -4.0, "vCPU_hours": 0.16, "longest_run": "Our DFT code, revPBE+D3 single point with band energies (16 atoms, 36 k-points, bands at 55 k-points): 36 s on 4 vCPUs (Intel Xeon)"}, {"method": "rVV10", "program": "VASP 6.6.1", "values": {"volume": 21.59, "a": 7.854, "b": 6.825, "c": 6.445}, "minus_measured": {"volume": 0.49, "a": 0.117, "b": -0.025, "c": 0.076}, "volume_above_measured_percent": 2.3}, {"method": "vdW-DF-cx", "program": "VASP 6.6.1", "values": {"volume": 21.18, "a": 7.742, "b": 6.845, "c": 6.394}, "minus_measured": {"volume": 0.08, "a": 0.005, "b": -0.005, "c": 0.025}, "volume_above_measured_percent": 0.4}, {"method": "vdW-DF2", "program": "VASP 6.6.1", "values": {"volume": 22.78, "a": 8.01, "b": 6.934, "c": 6.563}, "minus_measured": {"volume": 1.68, "a": 0.273, "b": 0.084, "c": 0.194}, "volume_above_measured_percent": 8.0}, {"method": "vdW-DF3-opt2", "program": "VASP 6.6.1", "values": {"volume": 21.11, "a": 7.767, "b": 6.8, "c": 6.395}, "minus_measured": {"volume": 0.01, "a": 0.03, "b": -0.05, "c": 0.026}, "volume_above_measured_percent": 0.1}], "meta-GGAs": [{"method": "LAK", "program": "VASP 6.6.1", "values": {"volume": 21.8, "a": 7.874, "b": 6.867, "c": 6.452}, "minus_measured": {"volume": 0.7, "a": 0.137, "b": 0.017, "c": 0.083}, "volume_above_measured_percent": 3.3}, {"method": "MS2", "program": "VASP 6.6.1", "values": {"volume": 21.07, "a": 7.754, "b": 6.814, "c": 6.38}, "minus_measured": {"volume": -0.03, "a": 0.017, "b": -0.036, "c": 0.011}, "volume_above_measured_percent": -0.1}, {"method": "r²SCAN", "program": "our DFT code", "values": {"volume": 21.33, "a": 7.775, "b": 6.856, "c": 6.403}, "minus_measured": {"volume": 0.23, "a": 0.038, "b": 0.006, "c": 0.034}, "volume_above_measured_percent": 1.1, "vCPU_hours": 0.19, "longest_run": "Our DFT code, r²SCAN single point (16 atoms, 120 k-points): 45 s on 4 vCPUs (Intel Xeon)"}, {"method": "r²SCAN", "program": "VASP 6.6.1", "values": {"volume": 21.32, "a": 7.78, "b": 6.847, "c": 6.404}, "minus_measured": {"volume": 0.22, "a": 0.043, "b": -0.003, "c": 0.035}, "volume_above_measured_percent": 1.1}, {"method": "r²SCAN+D3", "program": "our DFT code", "values": {"volume": 20.84, "a": 7.734, "b": 6.784, "c": 6.357}, "minus_measured": {"volume": -0.26, "a": -0.003, "b": -0.066, "c": -0.012}, "volume_above_measured_percent": -1.2, "vCPU_hours": 0.14, "longest_run": "Our DFT code, r²SCAN+D3 single point (16 atoms, 36 k-points, spin-polarised): 42 s on 4 vCPUs (Intel Xeon)"}, {"method": "r²SCAN+D4", "program": "our DFT code", "values": {"volume": 21.01, "a": 7.749, "b": 6.809, "c": 6.373}, "minus_measured": {"volume": -0.09, "a": 0.012, "b": -0.041, "c": 0.004}, "volume_above_measured_percent": -0.4, "vCPU_hours": 0.18, "longest_run": "Our DFT code, r²SCAN+D4 single point (16 atoms, 36 k-points, spin-polarised): 45 s on 4 vCPUs (Intel Xeon)"}, {"method": "r²SCAN+rVV10", "program": "our DFT code", "values": {"volume": 20.98, "a": 7.743, "b": 6.807, "c": 6.369}, "minus_measured": {"volume": -0.12, "a": 0.006, "b": -0.043, "c": 0.0}, "volume_above_measured_percent": -0.5, "vCPU_hours": 0.15, "longest_run": "Our DFT code, r²SCAN+rVV10 single point with band energies (16 atoms, 36 k-points, bands at 55 k-points): 45 s on 4 vCPUs (Intel Xeon Platinum 8488C)"}, {"method": "SCAN", "program": "VASP 6.6.1", "values": {"volume": 21.18, "a": 7.755, "b": 6.833, "c": 6.394}, "minus_measured": {"volume": 0.08, "a": 0.018, "b": -0.017, "c": 0.025}, "volume_above_measured_percent": 0.4}], "hybrid functionals": [{"method": "B3LYP", "program": "our DFT code", "values": {"volume": 22.17, "a": 7.886, "b": 6.93, "c": 6.492}, "minus_measured": {"volume": 1.07, "a": 0.149, "b": 0.08, "c": 0.123}, "volume_above_measured_percent": 5.1, "vCPU_hours": 0.67, "longest_run": "Our DFT code, B3LYP relaxation (16 atoms, 3×3×3 k-mesh, 6 steps): 70 s on 16 vCPUs (Intel Xeon)"}, {"method": "HSE06", "program": "our DFT code", "values": {"volume": 21.34, "a": 7.779, "b": 6.856, "c": 6.403}, "minus_measured": {"volume": 0.24, "a": 0.042, "b": 0.006, "c": 0.034}, "volume_above_measured_percent": 1.2, "vCPU_hours": 0.44, "longest_run": "Our DFT code, r²SCAN single point (16 atoms, 120 k-points): 45 s on 4 vCPUs (Intel Xeon)"}, {"method": "HSE06", "program": "VASP 6.6.1", "values": {"volume": 21.42, "a": 7.779, "b": 6.888, "c": 6.396}, "minus_measured": {"volume": 0.32, "a": 0.042, "b": 0.038, "c": 0.027}, "volume_above_measured_percent": 1.5}, {"method": "HSE06+D3", "program": "our DFT code", "values": {"volume": 20.2, "a": 7.671, "b": 6.692, "c": 6.297}, "minus_measured": {"volume": -0.9, "a": -0.066, "b": -0.158, "c": -0.072}, "volume_above_measured_percent": -4.2, "vCPU_hours": 0.64, "longest_run": "Our DFT code, HSE06+D3 relaxation (16 atoms, 3×3×3 k-mesh, 5 steps): 84 s on 16 vCPUs (Intel Xeon)"}, {"method": "HSEsol", "program": "our DFT code", "values": {"volume": 20.75, "a": 7.687, "b": 6.808, "c": 6.344}, "minus_measured": {"volume": -0.35, "a": -0.05, "b": -0.042, "c": -0.025}, "volume_above_measured_percent": -1.6, "vCPU_hours": 2.3, "longest_run": "Our DFT code, HSEsol relaxation (16 atoms, 3×3×3 k-mesh, 4 steps): 5.8 min on 16 vCPUs (Intel Xeon)"}, {"method": "PBE0", "program": "our DFT code", "values": {"volume": 21.32, "a": 7.771, "b": 6.859, "c": 6.401}, "minus_measured": {"volume": 0.22, "a": 0.034, "b": 0.009, "c": 0.032}, "volume_above_measured_percent": 1.1, "vCPU_hours": 0.52, "longest_run": "Our DFT code, r²SCAN single point (16 atoms, 120 k-points): 45 s on 4 vCPUs (Intel Xeon)"}, {"method": "r²SCAN0", "program": "our DFT code", "values": {"volume": 21.1, "a": 7.742, "b": 6.84, "c": 6.376}, "minus_measured": {"volume": 0.0, "a": 0.005, "b": -0.01, "c": 0.007}, "volume_above_measured_percent": 0.0, "vCPU_hours": 0.86, "longest_run": "Our DFT code, r²SCAN0 relaxation (16 atoms, 3×3×3 k-mesh, 5 steps): 1.9 min on 16 vCPUs (Intel Xeon)"}, {"method": "r²SCANh", "program": "our DFT code", "values": {"volume": 21.25, "a": 7.758, "b": 6.853, "c": 6.394}, "minus_measured": {"volume": 0.15, "a": 0.021, "b": 0.003, "c": 0.025}, "volume_above_measured_percent": 0.7, "vCPU_hours": 0.5, "longest_run": "Our DFT code, r²SCAN single point (16 atoms, 120 k-points): 45 s on 4 vCPUs (Intel Xeon)"}]}, "without_a_value": [{"methods": ["r²SCAN in ABINIT"], "why": "It gave no result. The electrons did not reach self-consistency."}, {"methods": ["revTPSS in VASP"], "why": "Our set-up doesn't run it."}, {"methods": ["r²SCAN-L in VASP"], "why": "Our set-up doesn't run it."}, {"methods": ["OFR2 in VASP"], "why": "Our set-up doesn't run it."}]}